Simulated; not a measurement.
{"formula": "CsCl", "space_group": "Pm-3m", "property": "heat capacity and entropy", "units": {"heat capacity": "J/(K·mol of atoms)", "standard entropy": "J/(K·mol of atoms)"}, "notes": ["A measured heat capacity is at constant pressure, and so tends to lie above one at constant volume. It also includes any share of the spins and of the conduction electrons.", "A measured entropy includes any share of the spins and of the conduction electrons, and what expansion adds, which a value at a fixed volume leaves out.", "The starting structure is a measured one from the Crystallography Open Database, with 2 atoms in the primitive cell.", "A method without structure_from relaxed the crystal itself. Its time sums all of its runs on this crystal, with any search of magnetic orders. A method with structure_from starts from that ground state, whose runs its time leaves out, and so does one with relaxed_again_from, which then relaxes the crystal by its own method. Runs on elements and free atoms, which many crystals share, are mostly left out too. Machines differ, so like runs' times can differ severalfold. K-points are counted before symmetry."], "measured": [{"quantity": "heat capacity", "value": 26.25, "conditions": "at 298 K", "source": "quoted by the CRC Handbook of Chemistry and Physics, 2000"}, {"quantity": "standard entropy", "value": 50.6, "conditions": "at 298 K", "source": "quoted by the CRC Handbook of Chemistry and Physics, 2000"}], "calculated": {"learned potentials": [{"method": "PET-MAD", "program": "the learned potential PET-MAD", "relaxed_again_from": "r²SCAN+rVV10", "calculation": "harmonic phonons in a learned potential", "qualified_as": {"heat capacity": "harmonic, at constant volume, on a structure that the potential relaxed and DFT didn't, at 298 K", "standard entropy": "harmonic, on a structure that the potential relaxed and DFT didn't, at 298 K"}, "values": {"heat capacity": 24.4, "standard entropy": 45.8}, "minus_measured": {"heat capacity": -1.9, "standard entropy": -4.8}, "vCPU_hours": 0.026, "longest_run": "phonopy, phonon spectrum and thermal properties from given force constants (2 atoms): 2 s on 4 vCPUs (AMD EPYC)"}, {"method": "PET-MAD, quasi-harmonic to first order, at constant pressure, on a structure that the potential relaxed and DFT didn't, at 300 K", "program": "the learned potential PET-MAD", "relaxed_again_from": "r²SCAN+rVV10", "calculation": "quasi-harmonic phonons in a learned potential", "values": {"heat capacity": 25.6}, "minus_measured": {"heat capacity": -0.6}, "vCPU_hours": 0.051, "longest_run": "The learned potential PET-MAD, relaxation, and quasi-harmonic phonons in supercells (2-atom unit cell): 34 s on 4 vCPUs (AMD EPYC)"}, {"method": "PET-OMAD", "program": "the learned potential PET-OMAD", "relaxed_again_from": "r²SCAN+rVV10", "calculation": "harmonic phonons in a learned potential", "qualified_as": {"heat capacity": "harmonic, at constant volume, on a structure that the potential relaxed and DFT didn't, at 298 K", "standard entropy": "harmonic, on a structure that the potential relaxed and DFT didn't, at 298 K"}, "values": {"heat capacity": 24.6, "standard entropy": 51.5}, "minus_measured": {"heat capacity": -1.6, "standard entropy": 0.9}, "vCPU_hours": 0.019, "longest_run": "phonopy, phonon spectrum and thermal properties from given force constants (2 atoms): 1 s on 4 vCPUs (AMD EPYC)"}, {"method": "PET-OMAD, quasi-harmonic to first order, at constant pressure, on a structure that the potential relaxed and DFT didn't, at 300 K", "program": "the learned potential PET-OMAD", "relaxed_again_from": "r²SCAN+rVV10", "calculation": "quasi-harmonic phonons in a learned potential", "values": {"heat capacity": 27.4}, "minus_measured": {"heat capacity": 1.1}, "vCPU_hours": 0.037, "longest_run": "The learned potential PET-OMAD, relaxation, and quasi-harmonic phonons in supercells (2-atom unit cell): 24 s on 4 vCPUs (AMD EPYC)"}, {"method": "PET-OMat", "program": "the learned potential PET-OMat", "relaxed_again_from": "r²SCAN+rVV10", "calculation": "harmonic phonons in a learned potential", "qualified_as": {"heat capacity": "harmonic, at constant volume, on a structure that the potential relaxed and DFT didn't, at 298 K", "standard entropy": "harmonic, on a structure that the potential relaxed and DFT didn't, at 298 K"}, "values": {"heat capacity": 24.7, "standard entropy": 54.7}, "minus_measured": {"heat capacity": -1.6, "standard entropy": 4.1}, "vCPU_hours": 0.017, "longest_run": "phonopy, phonon spectrum and thermal properties from given force constants (2 atoms): 2 s on 4 vCPUs (AMD EPYC)"}], "GGAs": [{"method": "PBEsol, quasi-harmonic to first order, at constant pressure, with the electrons' part, if any, at 300 K, on the crystal relaxed again in that", "program": "The DFT code; the learned potential PET-OMAD; the learned potential PET-MAD; the learned potential PET-OMat", "relaxed_again_from": "r²SCAN+rVV10", "calculation": "quasi-harmonic phonons", "notes": ["Learned potentials only chose its wavevectors and screened its stability."], "values": {"heat capacity": 27.3}, "minus_measured": {"heat capacity": 1.1}, "vCPU_hours": 0.27, "longest_run": "PBEsol single point (12 atoms, 24 k-points): 23 s on 4 vCPUs (Intel Xeon)"}], "meta-GGAs": [{"method": "r²SCAN+rVV10, quasi-harmonic to first order, at constant pressure, with the electrons' part, if any, at 300 K", "program": "The DFT code; the learned potential PET-OMAD; the learned potential PET-MAD; the learned potential PET-OMat", "structure_from": "r²SCAN+rVV10", "calculation": "quasi-harmonic phonons", "notes": ["Learned potentials only chose its wavevectors and screened its stability."], "values": {"heat capacity": 26.2}, "minus_measured": {"heat capacity": -0.1}, "vCPU_hours": 4.5, "longest_run": "r²SCAN+rVV10 single point (12 atoms, 36 k-points): 6.2 min on 4 vCPUs (Intel Xeon)"}]}, "without_a_value": [{"methods": ["quasi-harmonic phonons in a learned potential (potential: PET-OMat)"], "why": "It ran, and gave no value of this that we count. Its report says: The expansion isn't settled, since some modes change so steeply with strain that the approximation fails by 300 K, as it does near a soft mode or in a very anharmonic crystal."}]}